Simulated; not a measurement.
{"formula": "LaCoGe3", "space_group": "I4mm", "property": "magnetic order and moments", "units": {}, "notes": ["The measured volume is a single paper's, mostly at room temperature, and other papers' can differ from it by 1 or 2%.", "The starting structure is a measured one from the Crystallography Open Database, with 5 atoms in the primitive cell.", "Each ground state has the lowest of a few collinear magnetic orders, which needn't be the real crystal's.", "A method without structure_from relaxed the crystal itself. Its time sums all of its runs on this crystal, with any search of magnetic orders. A method with structure_from starts from that ground state, whose runs its time leaves out, and so does one with relaxed_again_from, which then relaxes the crystal by its own method. Runs on elements and free atoms, which many crystals share, are mostly left out too. Machines differ, so like runs' times can differ severalfold. K-points are counted before symmetry."], "measured": [{"quantity": "magnetic order", "value": "none", "source": "quoted by Smidman et al., arXiv:1309.7840, 2013"}], "calculated": {"the local density approximation": [{"method": "LDA, among collinear orders", "program": "our DFT code", "values": {"magnetic order": "none"}, "volume_above_measured_percent": -5.5, "vCPU_hours": 0.36, "longest_run": "Our DFT code, LDA single point (10 atoms, 256 k-points, spin-polarised, light settings): 73 s on 4 vCPUs (Intel Xeon)"}], "GGAs": [{"method": "AM05, among collinear orders", "program": "VASP 6.6.1", "values": {"magnetic order": "none"}, "volume_above_measured_percent": -3.4}, {"method": "BLYP, among collinear orders", "program": "our DFT code", "values": {"magnetic order": "none"}, "volume_above_measured_percent": 8.4, "vCPU_hours": 0.36, "longest_run": "Our DFT code, BLYP single point (10 atoms, 216 k-points, spin-polarised, light settings): 44 s on 4 vCPUs (Intel Xeon)"}, {"method": "PBE, among collinear orders", "program": "our DFT code", "values": {"magnetic order": "none"}, "volume_above_measured_percent": 1.4, "vCPU_hours": 0.33, "longest_run": "Our DFT code, PBE single point (10 atoms, 256 k-points, spin-polarised, light settings): 56 s on 4 vCPUs (AMD EPYC)"}, {"method": "PBEsol, among collinear orders", "program": "our DFT code", "values": {"magnetic order": "none"}, "volume_above_measured_percent": -3.0, "vCPU_hours": 0.33, "longest_run": "Our DFT code, PBEsol single point (10 atoms, 256 k-points, spin-polarised, light settings): 55 s on 4 vCPUs (AMD EPYC)"}, {"method": "revPBE, among collinear orders", "program": "our DFT code", "values": {"magnetic order": "none"}, "volume_above_measured_percent": 3.2, "vCPU_hours": 0.39, "longest_run": "Our DFT code, revPBE single point (10 atoms, 256 k-points, spin-polarised, light settings): 68 s on 4 vCPUs (Intel Xeon)"}, {"method": "RPBE, among collinear orders", "program": "our DFT code", "values": {"magnetic order": "none"}, "volume_above_measured_percent": 3.9, "vCPU_hours": 0.39, "longest_run": "Our DFT code, RPBE single point (10 atoms, 256 k-points, spin-polarised, light settings): 84 s on 4 vCPUs (Intel Xeon)"}], "GGAs with dispersion forces": [{"method": "BEEF-vdW, among collinear orders", "program": "VASP 6.6.1", "values": {"magnetic order": "none"}, "volume_above_measured_percent": 2.6}, {"method": "optB86b-vdW, among collinear orders", "program": "VASP 6.6.1", "values": {"magnetic order": "none"}, "volume_above_measured_percent": -0.7}, {"method": "optB88-vdW, among collinear orders", "program": "VASP 6.6.1", "values": {"magnetic order": "none"}, "volume_above_measured_percent": 1.5}, {"method": "PBE+D3, among collinear orders", "program": "our DFT code", "values": {"magnetic order": "none"}, "volume_above_measured_percent": -2.2, "vCPU_hours": 0.34, "longest_run": "Our DFT code, PBE+D3 single point (10 atoms, 216 k-points, spin-polarised, light settings): 48 s on 4 vCPUs (Intel Xeon)"}, {"method": "rev-vdW-DF2, among collinear orders", "program": "VASP 6.6.1", "values": {"magnetic order": "none"}, "volume_above_measured_percent": -0.3}, {"method": "revPBE+D3, among collinear orders", "program": "our DFT code", "values": {"magnetic order": "none"}, "volume_above_measured_percent": -3.6, "vCPU_hours": 0.31, "longest_run": "Our DFT code, revPBE+D3 single point (10 atoms, 256 k-points, spin-polarised, light settings): 64 s on 4 vCPUs (Intel Xeon)"}, {"method": "rVV10, among collinear orders", "program": "VASP 6.6.1", "values": {"magnetic order": "none"}, "volume_above_measured_percent": 4.7}, {"method": "vdW-DF-cx, among collinear orders", "program": "VASP 6.6.1", "values": {"magnetic order": "none"}, "volume_above_measured_percent": -2.5}, {"method": "vdW-DF2, among collinear orders", "program": "VASP 6.6.1", "values": {"magnetic order": "none"}, "volume_above_measured_percent": 12.8}, {"method": "vdW-DF3-opt2, among collinear orders", "program": "VASP 6.6.1", "values": {"magnetic order": "none"}, "volume_above_measured_percent": -0.7}], "meta-GGAs": [{"method": "LAK, among collinear orders", "program": "VASP 6.6.1", "values": {"magnetic order": "none"}, "volume_above_measured_percent": 3.4}, {"method": "MS2, among collinear orders", "program": "VASP 6.6.1", "values": {"magnetic order": "none"}, "volume_above_measured_percent": -3.3}, {"method": "revTPSS, among collinear orders", "program": "VASP 6.6.1", "values": {"magnetic order": "none"}, "volume_above_measured_percent": -3.0}, {"method": "r²SCAN+D3, among collinear orders", "program": "our DFT code", "values": {"magnetic order": "none"}, "volume_above_measured_percent": -2.2, "vCPU_hours": 0.38, "longest_run": "Our DFT code, r²SCAN+D3 single point (10 atoms, 216 k-points, spin-polarised, light settings): 47 s on 4 vCPUs (AMD EPYC)"}, {"method": "r²SCAN+D4, among collinear orders", "program": "our DFT code", "values": {"magnetic order": "none"}, "volume_above_measured_percent": -1.5, "vCPU_hours": 0.44, "longest_run": "Our DFT code, r²SCAN+D4 single point (10 atoms, 216 k-points, spin-polarised, light settings): 59 s on 4 vCPUs (Intel Xeon)"}, {"method": "r²SCAN+rVV10, among collinear orders", "program": "our DFT code", "values": {"magnetic order": "none"}, "volume_above_measured_percent": -1.6, "vCPU_hours": 0.24, "longest_run": "Our DFT code, r²SCAN+rVV10 single point (10 atoms, 256 k-points, spin-polarised, light settings): 43 s on 4 vCPUs (Intel Xeon Platinum 8488C)"}, {"method": "r²SCAN, among collinear orders", "program": "our DFT code", "values": {"magnetic order": "none"}, "volume_above_measured_percent": -0.5, "vCPU_hours": 0.29, "longest_run": "Our DFT code, r²SCAN single point (10 atoms, 216 k-points, spin-polarised, light settings): 30 s on 4 vCPUs (AMD EPYC)"}, {"method": "r²SCAN, among collinear orders", "program": "VASP 6.6.1", "values": {"magnetic order": "none"}, "volume_above_measured_percent": -0.5}], "hybrid functionals": [{"method": "B3LYP, among a few collinear orders from r²SCAN's search", "program": "our DFT code", "values": {"magnetic order": "none"}, "volume_above_measured_percent": 3.6, "vCPU_hours": 2.5, "longest_run": "Our DFT code, B3LYP single point (5 atoms, 147 k-points, spin-polarised): 2.6 min on 16 vCPUs (Intel Xeon)"}, {"method": "HSE06+D3, among a few collinear orders from r²SCAN's search", "program": "our DFT code", "values": {"magnetic order": "none"}, "volume_above_measured_percent": -6.5, "vCPU_hours": 12, "longest_run": "Our DFT code, HSE06+D3 relaxation (5 atoms, 147 k-points, 6 steps): 40 min on 16 vCPUs (AMD EPYC)"}, {"method": "HSE06, among a few collinear orders from r²SCAN's search", "program": "our DFT code", "values": {"magnetic order": "none"}, "volume_above_measured_percent": -1.9, "vCPU_hours": 2.2, "longest_run": "Our DFT code, HSE06 relaxation (5 atoms, 147 k-points, 5 steps): 2.8 min on 16 vCPUs (Intel Xeon)"}, {"method": "HSEsol, among a few collinear orders from r²SCAN's search", "program": "our DFT code", "values": {"magnetic order": "none"}, "volume_above_measured_percent": -4.6, "vCPU_hours": 4.9, "longest_run": "Our DFT code, HSEsol relaxation (5 atoms, 147 k-points, 6 steps): 13 min on 16 vCPUs (AMD EPYC)"}, {"method": "PBE0, among a few collinear orders from r²SCAN's search", "program": "our DFT code", "values": {"magnetic order": "none"}, "volume_above_measured_percent": -2.1, "vCPU_hours": 4.9, "longest_run": "Our DFT code, PBE0 relaxation (5 atoms, 147 k-points, 5 steps): 12 min on 16 vCPUs (AMD EPYC)"}, {"method": "r²SCAN0, among a few collinear orders from r²SCAN's search", "program": "our DFT code", "qualified_as": {"magnetic order": "its energy against the other sort of order wasn't established"}, "values": {"magnetic order": "ferromagnetic"}, "volume_above_measured_percent": -1.4, "vCPU_hours": 18, "longest_run": "Our DFT code, r²SCAN0 relaxation (5 atoms, 147 k-points, spin-polarised, 6 steps): 52 min on 16 vCPUs (AMD EPYC)"}, {"method": "r²SCANh, among a few collinear orders from r²SCAN's search", "program": "our DFT code", "values": {"magnetic order": "none"}, "volume_above_measured_percent": -1.7, "vCPU_hours": 7.2, "longest_run": "Our DFT code, r²SCANh relaxation (5 atoms, 147 k-points, 5 steps): 21 min on 16 vCPUs (Intel Xeon)"}]}, "without_a_value": [{"methods": ["SCAN in VASP"], "why": "Our set-up doesn't run it."}, {"methods": ["PBE+U in our DFT code"], "why": "Our set-up doesn't run it: PBE+U's Hubbard U and elements' energies were fitted to oxides, and don't hold in an alloy."}, {"methods": ["OFR2 in VASP"], "why": "Our set-up doesn't run it."}]}